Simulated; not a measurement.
{"formula": "BeAlSiO4(OH)", "space_group": "P2_1/c", "property": "cell", "units": {"volume": "Å³ per atom", "a": "Å", "b": "Å", "c": "Å", "β": "degrees"}, "notes": ["The measured volume is a single paper's, mostly at room temperature, and other papers' can differ from it by 1 or 2%.", "A calculated cell leaves out zero-point and thermal expansion, unless its method names them.", "The starting structure is a measured one from the Crystallography Open Database, with 36 atoms in the primitive cell.", "The measured cell has been carried to the calculated one's setting, which needn't be its paper's.", "A method without structure_from relaxed the crystal itself. Its time sums all of its runs on this crystal, with any search of magnetic orders. A method with structure_from starts from that ground state, whose runs its time leaves out, and so does one with relaxed_again_from, which then relaxes the crystal by its own method. Runs on elements and free atoms, which many crystals share, are mostly left out too. Machines differ, so like runs' times can differ severalfold. K-points are counted before symmetry."], "measured": [{"quantity": "volume", "value": 8.67, "conditions": "at an unlisted temperature", "source": "Hazen et al., American Mineralogist 71, 977, 1986; COD 9001014"}, {"quantity": "a", "value": 4.634, "conditions": "at an unlisted temperature", "source": "Hazen et al., American Mineralogist 71, 977, 1986; COD 9001014"}, {"quantity": "b", "value": 14.322, "conditions": "at an unlisted temperature", "source": "Hazen et al., American Mineralogist 71, 977, 1986; COD 9001014"}, {"quantity": "c", "value": 4.78, "conditions": "at an unlisted temperature", "source": "Hazen et al., American Mineralogist 71, 977, 1986; COD 9001014"}, {"quantity": "β", "value": 100.31, "conditions": "at an unlisted temperature", "source": "Hazen et al., American Mineralogist 71, 977, 1986; COD 9001014"}], "calculated": {"the local density approximation": [{"method": "LDA", "program": "our DFT code", "values": {"volume": 8.44, "a": 4.584, "b": 14.193, "c": 4.743, "β": 100.15}, "minus_measured": {"volume": -0.23, "a": -0.05, "b": -0.129, "c": -0.037, "β": -0.16}, "volume_above_measured_percent": -2.7, "vCPU_hours": 0.29, "longest_run": "Our DFT code, LDA single point (36 atoms, 30 k-points, spin-polarised): 28 s on 4 vCPUs (Intel Xeon)"}], "GGAs": [{"method": "AM05", "program": "VASP 6.6.1", "values": {"volume": 8.77, "a": 4.646, "b": 14.393, "c": 4.801, "β": 100.28}, "minus_measured": {"volume": 0.1, "a": 0.012, "b": 0.071, "c": 0.021, "β": -0.03}, "volume_above_measured_percent": 1.2}, {"method": "BLYP", "program": "our DFT code", "values": {"volume": 9.11, "a": 4.707, "b": 14.598, "c": 4.853, "β": 100.52}, "minus_measured": {"volume": 0.44, "a": 0.073, "b": 0.276, "c": 0.073, "β": 0.21}, "volume_above_measured_percent": 5.1, "vCPU_hours": 0.35, "longest_run": "Our DFT code, BLYP single point (36 atoms, 30 k-points, spin-polarised): 29 s on 4 vCPUs (Intel Xeon)"}, {"method": "PBE", "program": "our DFT code", "values": {"volume": 8.94, "a": 4.679, "b": 14.487, "c": 4.827, "β": 100.37}, "minus_measured": {"volume": 0.27, "a": 0.045, "b": 0.165, "c": 0.047, "β": 0.06}, "volume_above_measured_percent": 3.1, "vCPU_hours": 0.23, "longest_run": "Our DFT code, PBE single point (36 atoms, 30 k-points, spin-polarised): 29 s on 4 vCPUs (Intel Xeon)"}, {"method": "PBEsol", "program": "our DFT code", "values": {"volume": 8.71, "a": 4.634, "b": 14.348, "c": 4.79, "β": 100.24}, "minus_measured": {"volume": 0.04, "a": 0.0, "b": 0.026, "c": 0.01, "β": -0.07}, "volume_above_measured_percent": 0.4, "vCPU_hours": 0.25, "longest_run": "Our DFT code, PBEsol single point (36 atoms, 30 k-points, spin-polarised): 28 s on 4 vCPUs (Intel Xeon)"}, {"method": "revPBE", "program": "our DFT code", "values": {"volume": 9.13, "a": 4.713, "b": 14.597, "c": 4.857, "β": 100.46}, "minus_measured": {"volume": 0.46, "a": 0.079, "b": 0.275, "c": 0.077, "β": 0.15}, "volume_above_measured_percent": 5.3, "vCPU_hours": 0.3, "longest_run": "Our DFT code, revPBE single point (36 atoms, 30 k-points, spin-polarised): 29 s on 4 vCPUs (Intel Xeon)"}, {"method": "RPBE", "program": "our DFT code", "values": {"volume": 9.19, "a": 4.724, "b": 14.631, "c": 4.867, "β": 100.5}, "minus_measured": {"volume": 0.52, "a": 0.09, "b": 0.309, "c": 0.087, "β": 0.19}, "volume_above_measured_percent": 6.0, "vCPU_hours": 0.27, "longest_run": "Our DFT code, RPBE single point (36 atoms, 30 k-points, spin-polarised): 30 s on 4 vCPUs (Intel Xeon)"}, {"method": "PBEsol, at 300 K with vibrations, on the crystal relaxed again in that", "program": "Our DFT code; the learned potential PET-OMAD; the learned potential PET-MAD; the learned potential PET-OMat", "relaxed_again_from": "r²SCAN", "calculation": "quasi-harmonic phonons", "notes": ["Learned potentials only chose its wavevectors and screened its stability."], "values": {"volume": 8.81}, "details": {"volume": "and 8.71 without them"}, "minus_measured": {"volume": 0.14}, "vCPU_hours": 7.1, "longest_run": "Our DFT code, PBEsol single point (72 atoms, 24 k-points): 26 s on 16 vCPUs (Intel Xeon)"}], "GGAs with dispersion forces": [{"method": "BEEF-vdW", "program": "VASP 6.6.1", "values": {"volume": 8.98, "a": 4.69, "b": 14.507, "c": 4.832, "β": 100.43}, "minus_measured": {"volume": 0.31, "a": 0.056, "b": 0.185, "c": 0.052, "β": 0.12}, "volume_above_measured_percent": 3.6}, {"method": "optB86b-vdW", "program": "VASP 6.6.1", "values": {"volume": 8.79, "a": 4.655, "b": 14.379, "c": 4.805, "β": 100.21}, "minus_measured": {"volume": 0.12, "a": 0.021, "b": 0.057, "c": 0.025, "β": -0.1}, "volume_above_measured_percent": 1.4}, {"method": "optB88-vdW", "program": "VASP 6.6.1", "values": {"volume": 8.82, "a": 4.66, "b": 14.401, "c": 4.81, "β": 100.24}, "minus_measured": {"volume": 0.15, "a": 0.026, "b": 0.079, "c": 0.03, "β": -0.07}, "volume_above_measured_percent": 1.8}, {"method": "PBE+D3", "program": "our DFT code", "values": {"volume": 8.75, "a": 4.647, "b": 14.356, "c": 4.797, "β": 100.25}, "minus_measured": {"volume": 0.08, "a": 0.013, "b": 0.034, "c": 0.017, "β": -0.06}, "volume_above_measured_percent": 0.9, "vCPU_hours": 0.3, "longest_run": "Our DFT code, PBE+D3 single point (36 atoms, 30 k-points, spin-polarised): 29 s on 4 vCPUs (Intel Xeon)"}, {"method": "rev-vdW-DF2", "program": "VASP 6.6.1", "values": {"volume": 8.8, "a": 4.655, "b": 14.388, "c": 4.807, "β": 100.22}, "minus_measured": {"volume": 0.13, "a": 0.021, "b": 0.066, "c": 0.027, "β": -0.09}, "volume_above_measured_percent": 1.5}, {"method": "revPBE+D3", "program": "our DFT code", "values": {"volume": 8.72, "a": 4.647, "b": 14.318, "c": 4.795, "β": 100.21}, "minus_measured": {"volume": 0.05, "a": 0.013, "b": -0.004, "c": 0.015, "β": -0.1}, "volume_above_measured_percent": 0.6, "vCPU_hours": 0.27, "longest_run": "Our DFT code, revPBE+D3 single point (36 atoms, 30 k-points, spin-polarised): 29 s on 4 vCPUs (Intel Xeon)"}, {"method": "rVV10", "program": "VASP 6.6.1", "values": {"volume": 8.94, "a": 4.678, "b": 14.473, "c": 4.832, "β": 100.32}, "minus_measured": {"volume": 0.27, "a": 0.044, "b": 0.151, "c": 0.052, "β": 0.01}, "volume_above_measured_percent": 3.1}, {"method": "vdW-DF-cx", "program": "VASP 6.6.1", "values": {"volume": 8.77, "a": 4.65, "b": 14.366, "c": 4.804, "β": 100.2}, "minus_measured": {"volume": 0.1, "a": 0.016, "b": 0.044, "c": 0.024, "β": -0.11}, "volume_above_measured_percent": 1.2}, {"method": "vdW-DF2", "program": "VASP 6.6.1", "values": {"volume": 9.16, "a": 4.718, "b": 14.607, "c": 4.864, "β": 100.49}, "minus_measured": {"volume": 0.49, "a": 0.084, "b": 0.285, "c": 0.084, "β": 0.18}, "volume_above_measured_percent": 5.6}, {"method": "vdW-DF3-opt2", "program": "VASP 6.6.1", "values": {"volume": 8.76, "a": 4.648, "b": 14.363, "c": 4.8, "β": 100.2}, "minus_measured": {"volume": 0.09, "a": 0.014, "b": 0.041, "c": 0.02, "β": -0.11}, "volume_above_measured_percent": 1.1}], "meta-GGAs": [{"method": "LAK", "program": "VASP 6.6.1", "values": {"volume": 8.72, "a": 4.638, "b": 14.367, "c": 4.791, "β": 100.33}, "minus_measured": {"volume": 0.05, "a": 0.004, "b": 0.045, "c": 0.011, "β": 0.02}, "volume_above_measured_percent": 0.6}, {"method": "MS2", "program": "VASP 6.6.1", "values": {"volume": 8.65, "a": 4.628, "b": 14.316, "c": 4.775, "β": 100.24}, "minus_measured": {"volume": -0.02, "a": -0.006, "b": -0.006, "c": -0.005, "β": -0.07}, "volume_above_measured_percent": -0.3}, {"method": "revTPSS", "program": "VASP 6.6.1", "values": {"volume": 8.79, "a": 4.655, "b": 14.395, "c": 4.801, "β": 100.24}, "minus_measured": {"volume": 0.12, "a": 0.021, "b": 0.073, "c": 0.021, "β": -0.07}, "volume_above_measured_percent": 1.4}, {"method": "r²SCAN", "program": "our DFT code", "values": {"volume": 8.67, "a": 4.632, "b": 14.328, "c": 4.778, "β": 100.26}, "minus_measured": {"volume": 0.0, "a": -0.002, "b": 0.006, "c": -0.002, "β": -0.05}, "volume_above_measured_percent": 0.0, "vCPU_hours": 0.33, "longest_run": "Our DFT code, r²SCAN single point with band energies (36 atoms, 30 k-points, bands at 82 k-points): 23 s on 16 vCPUs (Intel Xeon)"}, {"method": "r²SCAN", "program": "VASP 6.6.1", "values": {"volume": 8.66, "a": 4.629, "b": 14.327, "c": 4.78, "β": 100.27}, "minus_measured": {"volume": -0.01, "a": -0.005, "b": 0.005, "c": 0.0, "β": -0.04}, "volume_above_measured_percent": -0.1}, {"method": "r²SCAN+D3", "program": "our DFT code", "values": {"volume": 8.58, "a": 4.618, "b": 14.27, "c": 4.765, "β": 100.22}, "minus_measured": {"volume": -0.09, "a": -0.016, "b": -0.052, "c": -0.015, "β": -0.09}, "volume_above_measured_percent": -1.0, "vCPU_hours": 0.41, "longest_run": "Our DFT code, r²SCAN+D3 single point (36 atoms, 120 k-points): 20 s on 16 vCPUs (Intel Xeon)"}, {"method": "r²SCAN+D4", "program": "our DFT code", "values": {"volume": 8.59, "a": 4.62, "b": 14.279, "c": 4.766, "β": 100.22}, "minus_measured": {"volume": -0.08, "a": -0.014, "b": -0.043, "c": -0.014, "β": -0.09}, "volume_above_measured_percent": -0.9, "vCPU_hours": 0.35, "longest_run": "Our DFT code, r²SCAN+D4 relaxation (36 atoms, 30 k-points, 6 steps): 13 s on 16 vCPUs (AMD EPYC)"}, {"method": "r²SCAN+rVV10", "program": "our DFT code", "values": {"volume": 8.6, "a": 4.622, "b": 14.281, "c": 4.769, "β": 100.22}, "minus_measured": {"volume": -0.07, "a": -0.012, "b": -0.041, "c": -0.011, "β": -0.09}, "volume_above_measured_percent": -0.8, "vCPU_hours": 0.38, "longest_run": "Our DFT code, r²SCAN+rVV10 single point (36 atoms, 30 k-points, spin-polarised): 21 s on 16 vCPUs (Intel Xeon)"}, {"method": "SCAN", "program": "VASP 6.6.1", "values": {"volume": 8.61, "a": 4.622, "b": 14.293, "c": 4.77, "β": 100.26}, "minus_measured": {"volume": -0.06, "a": -0.012, "b": -0.029, "c": -0.01, "β": -0.05}, "volume_above_measured_percent": -0.7}, {"method": "r²SCAN, at 300 K with vibrations", "program": "Our DFT code; the learned potential PET-OMAD; the learned potential PET-MAD; the learned potential PET-OMat", "structure_from": "r²SCAN", "calculation": "quasi-harmonic phonons", "notes": ["Learned potentials only chose its wavevectors and screened its stability."], "values": {"volume": 8.77}, "details": {"volume": "and 8.67 without them"}, "minus_measured": {"volume": 0.1}, "vCPU_hours": 11, "longest_run": "Our DFT code, r²SCAN single point (72 atoms, 24 k-points): 44 s on 16 vCPUs (Intel Xeon)"}], "hybrid functionals": [{"method": "B3LYP", "program": "our DFT code", "values": {"volume": 8.83, "a": 4.659, "b": 14.439, "c": 4.803, "β": 100.42}, "minus_measured": {"volume": 0.16, "a": 0.025, "b": 0.117, "c": 0.023, "β": 0.11}, "volume_above_measured_percent": 1.8, "vCPU_hours": 0.78, "longest_run": "Our DFT code, r²SCAN single point with band energies (36 atoms, 30 k-points, bands at 82 k-points): 60 s on 16 vCPUs (Intel Xeon)"}, {"method": "HSE06", "program": "our DFT code", "values": {"volume": 8.67, "a": 4.631, "b": 14.339, "c": 4.777, "β": 100.28}, "minus_measured": {"volume": 0.0, "a": -0.003, "b": 0.017, "c": -0.003, "β": -0.03}, "volume_above_measured_percent": 0.0, "vCPU_hours": 0.58, "longest_run": "Our DFT code, HSE06 relaxation (36 atoms, 12 k-points, 5 steps): 33 s on 16 vCPUs (Intel Xeon)"}, {"method": "HSE06+D3", "program": "our DFT code", "values": {"volume": 8.49, "a": 4.601, "b": 14.216, "c": 4.749, "β": 100.18}, "minus_measured": {"volume": -0.18, "a": -0.033, "b": -0.106, "c": -0.031, "β": -0.13}, "volume_above_measured_percent": -2.1, "vCPU_hours": 0.75, "longest_run": "Our DFT code, HSE06+D3 relaxation (36 atoms, 12 k-points, 6 steps): 61 s on 16 vCPUs (Intel Xeon)"}, {"method": "HSEsol", "program": "our DFT code", "values": {"volume": 8.51, "a": 4.602, "b": 14.243, "c": 4.751, "β": 100.21}, "minus_measured": {"volume": -0.16, "a": -0.032, "b": -0.079, "c": -0.029, "β": -0.1}, "volume_above_measured_percent": -1.8, "vCPU_hours": 1.9, "longest_run": "Our DFT code, HSEsol relaxation (36 atoms, 12 k-points, 5 steps): 5.5 min on 16 vCPUs (Intel Xeon)"}, {"method": "PBE0", "program": "our DFT code", "values": {"volume": 8.67, "a": 4.631, "b": 14.338, "c": 4.777, "β": 100.28}, "minus_measured": {"volume": 0.0, "a": -0.003, "b": 0.016, "c": -0.003, "β": -0.03}, "volume_above_measured_percent": 0.0, "vCPU_hours": 0.62, "longest_run": "Our DFT code, PBE0 relaxation (36 atoms, 12 k-points, 5 steps): 38 s on 16 vCPUs (Intel Xeon)"}, {"method": "r²SCAN0", "program": "our DFT code", "values": {"volume": 8.52, "a": 4.606, "b": 14.246, "c": 4.75, "β": 100.23}, "minus_measured": {"volume": -0.15, "a": -0.028, "b": -0.076, "c": -0.03, "β": -0.08}, "volume_above_measured_percent": -1.7, "vCPU_hours": 0.57, "longest_run": "Our DFT code, r²SCAN0 relaxation (36 atoms, 12 k-points, 6 steps): 38 s on 16 vCPUs (Intel Xeon)"}, {"method": "r²SCANh", "program": "our DFT code", "values": {"volume": 8.61, "a": 4.621, "b": 14.297, "c": 4.767, "β": 100.26}, "minus_measured": {"volume": -0.06, "a": -0.013, "b": -0.025, "c": -0.013, "β": -0.05}, "volume_above_measured_percent": -0.7, "vCPU_hours": 0.63, "longest_run": "Our DFT code, r²SCANh relaxation (36 atoms, 12 k-points, 5 steps): 50 s on 16 vCPUs (Intel Xeon)"}], "quantum Monte Carlo and coupled clusters": [{"method": "AFQMC", "program": "Our DFT code; VASP 6.6.1", "structure_from": "r²SCAN", "calculation": "AFQMC on the volume", "qualified_as": {"volume": "in a supercell of 36 atoms, carried to the infinite crystal by the RPA"}, "uncertainty_of_the_calculation": {"volume": 0.1}, "notes": ["Our DFT code calculated the energy by auxiliary-field quantum Monte Carlo (AFQMC) at 7.84, 8.67 and 9.58 Å³ per atom, in a supercell of 36 atoms at one k-point, with a basis made from PBEsol's orbitals. VASP carried it to the infinite crystal by the random-phase approximation (RPA) on Hartree–Fock orbitals. The cell's shape changes as it does under a slight pressure in r²SCAN. At each volume, r²SCAN relaxed the atoms.", "Correlation in the outer cores of Al and As is left out here, and in tests with the RPA that omission enlarged three compounds' volumes by 0.7 to 2.5%."], "values": {"volume": 8.73}, "minus_measured": {"volume": 0.06}}]}, "without_a_value": [{"methods": ["OFR2 in VASP"], "why": "Our set-up doesn't run it."}]}